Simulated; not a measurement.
{"formula": "GaSb", "space_group": "F-43m", "property": "optical phonons", "units": {"highest phonon at Γ without LO–TO splitting": "cm⁻¹"}, "notes": ["A measured frequency includes anharmonicity, which a harmonic one leaves out, and a mode that the measurement doesn't see can lie higher.", "The starting structure is a calculated one from the Materials Project, with 2 atoms in the primitive cell.", "A method without structure_from relaxed the crystal itself. Its time sums all of its runs on this crystal, with any search of magnetic orders. A method with structure_from starts from that ground state, whose runs its time leaves out, and so does one with relaxed_again_from, which then relaxes the crystal by its own method. Runs on elements and free atoms, which many crystals share, are mostly left out too. Machines differ, so like runs' times can differ severalfold. K-points are counted before symmetry."], "measured": [{"quantity": "highest zone-centre phonon that isn't an LO mode", "value": 226, "conditions": "by Raman scattering, on a bulk sample", "source": "quoted by arXiv:cond-mat/0204031, 2002"}], "calculated": {"learned potentials": [{"method": "PET-MAD, harmonic, on a structure that the potential relaxed and DFT didn't", "program": "the learned potential PET-MAD", "relaxed_again_from": "r²SCAN+rVV10", "calculation": "harmonic phonons in a learned potential", "values": {"highest phonon at Γ without LO–TO splitting": 221}, "minus_measured": {"highest phonon at Γ without LO–TO splitting": -5}, "vCPU_hours": 0.029, "longest_run": "phonopy, phonon spectrum and thermal properties from given force constants (2 atoms): 2 s on 4 vCPUs (AMD EPYC)"}, {"method": "PET-OMAD, harmonic, on a structure that the potential relaxed and DFT didn't", "program": "the learned potential PET-OMAD", "relaxed_again_from": "r²SCAN+rVV10", "calculation": "harmonic phonons in a learned potential", "values": {"highest phonon at Γ without LO–TO splitting": 214}, "minus_measured": {"highest phonon at Γ without LO–TO splitting": -12}, "vCPU_hours": 0.022, "longest_run": "phonopy, phonon spectrum and thermal properties from given force constants (2 atoms): 2 s on 4 vCPUs (AMD EPYC)"}, {"method": "PET-OMat, harmonic, on a structure that the potential relaxed and DFT didn't", "program": "the learned potential PET-OMat", "relaxed_again_from": "r²SCAN+rVV10", "calculation": "harmonic phonons in a learned potential", "values": {"highest phonon at Γ without LO–TO splitting": 212}, "minus_measured": {"highest phonon at Γ without LO–TO splitting": -14}, "vCPU_hours": 0.019, "longest_run": "phonopy, phonon spectrum and thermal properties from given force constants (2 atoms): 2 s on 4 vCPUs (AMD EPYC)"}], "the local density approximation": [{"method": "LDA", "program": "our DFT code", "structure_from": "LDA", "calculation": "lattice dynamics at Γ", "values": {"highest phonon at Γ without LO–TO splitting": 225}, "minus_measured": {"highest phonon at Γ without LO–TO splitting": -1}, "vCPU_hours": 0.029, "longest_run": "Our DFT code, LDA DFPT Γ-point phonons with their ground state (2 atoms, 15×15×15 k-mesh): 26 s on 4 vCPUs (Intel Xeon)"}], "GGAs": [{"method": "AM05", "program": "VASP 6.6.1", "structure_from": "AM05", "calculation": "lattice dynamics at Γ", "values": {"highest phonon at Γ without LO–TO splitting": 218}, "minus_measured": {"highest phonon at Γ without LO–TO splitting": -8}}, {"method": "BLYP", "program": "our DFT code", "structure_from": "BLYP", "calculation": "lattice dynamics at Γ", "values": {"highest phonon at Γ without LO–TO splitting": 193}, "minus_measured": {"highest phonon at Γ without LO–TO splitting": -33}, "vCPU_hours": 0.079, "longest_run": "Our DFT code, BLYP DFPT Γ-point phonons with their ground state (2 atoms, 15×15×15 k-mesh): 71 s on 4 vCPUs (Intel Xeon)"}, {"method": "PBE", "program": "our DFT code", "structure_from": "PBE", "calculation": "lattice dynamics at Γ", "values": {"highest phonon at Γ without LO–TO splitting": 210}, "minus_measured": {"highest phonon at Γ without LO–TO splitting": -16}, "vCPU_hours": 0.034, "longest_run": "Our DFT code, PBE DFPT Γ-point phonons with their ground state (2 atoms, 15×15×15 k-mesh): 31 s on 4 vCPUs (Intel Xeon)"}, {"method": "PBEsol", "program": "our DFT code", "structure_from": "PBEsol", "calculation": "lattice dynamics at Γ", "values": {"highest phonon at Γ without LO–TO splitting": 220}, "minus_measured": {"highest phonon at Γ without LO–TO splitting": -6}, "vCPU_hours": 0.067, "longest_run": "Our DFT code, PBEsol DFPT Γ-point phonons with their ground state (2 atoms, 15×15×15 k-mesh): 60 s on 4 vCPUs (Intel Xeon)"}, {"method": "PBEsol, harmonic, on the crystal relaxed again in that", "program": "our DFT code", "relaxed_again_from": "r²SCAN+rVV10", "calculation": "harmonic phonons", "values": {"highest phonon at Γ without LO–TO splitting": 220}, "minus_measured": {"highest phonon at Γ without LO–TO splitting": -6}, "vCPU_hours": 1.6, "longest_run": "Our DFT code, PBEsol single point (2 atoms, 16×16×16 k-mesh): 1.9 min on 4 vCPUs (Intel Xeon)"}, {"method": "revPBE", "program": "our DFT code", "structure_from": "revPBE", "calculation": "lattice dynamics at Γ", "values": {"highest phonon at Γ without LO–TO splitting": 205}, "minus_measured": {"highest phonon at Γ without LO–TO splitting": -21}, "vCPU_hours": 0.076, "longest_run": "Our DFT code, revPBE DFPT Γ-point phonons with their ground state (2 atoms, 15×15×15 k-mesh): 68 s on 4 vCPUs (Intel Xeon)"}, {"method": "RPBE", "program": "our DFT code", "structure_from": "RPBE", "calculation": "lattice dynamics at Γ", "values": {"highest phonon at Γ without LO–TO splitting": 203}, "minus_measured": {"highest phonon at Γ without LO–TO splitting": -23}, "vCPU_hours": 0.077, "longest_run": "Our DFT code, RPBE DFPT Γ-point phonons with their ground state (2 atoms, 15×15×15 k-mesh): 69 s on 4 vCPUs (Intel Xeon)"}], "GGAs with dispersion forces": [{"method": "BEEF-vdW", "program": "VASP 6.6.1", "structure_from": "BEEF-vdW", "calculation": "lattice dynamics at Γ", "values": {"highest phonon at Γ without LO–TO splitting": 205}, "minus_measured": {"highest phonon at Γ without LO–TO splitting": -21}}, {"method": "optB86b-vdW", "program": "VASP 6.6.1", "structure_from": "optB86b-vdW", "calculation": "lattice dynamics at Γ", "values": {"highest phonon at Γ without LO–TO splitting": 214}, "minus_measured": {"highest phonon at Γ without LO–TO splitting": -12}}, {"method": "optB88-vdW", "program": "VASP 6.6.1", "structure_from": "optB88-vdW", "calculation": "lattice dynamics at Γ", "values": {"highest phonon at Γ without LO–TO splitting": 210}, "minus_measured": {"highest phonon at Γ without LO–TO splitting": -16}}, {"method": "PBE+D3", "program": "our DFT code", "structure_from": "PBE+D3", "calculation": "lattice dynamics at Γ", "values": {"highest phonon at Γ without LO–TO splitting": 221}, "minus_measured": {"highest phonon at Γ without LO–TO splitting": -5}, "vCPU_hours": 0.032, "longest_run": "Our DFT code, PBE+D3 DFPT Γ-point phonons with their ground state (2 atoms, 15×15×15 k-mesh): 29 s on 4 vCPUs (Intel Xeon)"}, {"method": "rev-vdW-DF2", "program": "VASP 6.6.1", "structure_from": "rev-vdW-DF2", "calculation": "lattice dynamics at Γ", "values": {"highest phonon at Γ without LO–TO splitting": 212}, "minus_measured": {"highest phonon at Γ without LO–TO splitting": -14}}, {"method": "revPBE+D3", "program": "our DFT code", "structure_from": "revPBE+D3", "calculation": "lattice dynamics at Γ", "values": {"highest phonon at Γ without LO–TO splitting": 227}, "minus_measured": {"highest phonon at Γ without LO–TO splitting": 1}, "vCPU_hours": 0.0089, "longest_run": "Our DFT code, revPBE+D3 DFPT Γ-point phonons with their ground state (2 atoms, 9×9×9 k-mesh): 8 s on 4 vCPUs (Intel Xeon)"}, {"method": "rVV10", "program": "VASP 6.6.1", "structure_from": "rVV10", "calculation": "lattice dynamics at Γ", "values": {"highest phonon at Γ without LO–TO splitting": 205}, "minus_measured": {"highest phonon at Γ without LO–TO splitting": -21}}, {"method": "vdW-DF-cx", "program": "VASP 6.6.1", "structure_from": "vdW-DF-cx", "calculation": "lattice dynamics at Γ", "values": {"highest phonon at Γ without LO–TO splitting": 218}, "minus_measured": {"highest phonon at Γ without LO–TO splitting": -8}}, {"method": "vdW-DF2", "program": "VASP 6.6.1", "structure_from": "vdW-DF2", "calculation": "lattice dynamics at Γ", "values": {"highest phonon at Γ without LO–TO splitting": 182}, "minus_measured": {"highest phonon at Γ without LO–TO splitting": -44}}, {"method": "vdW-DF3-opt2", "program": "VASP 6.6.1", "structure_from": "vdW-DF3-opt2", "calculation": "lattice dynamics at Γ", "values": {"highest phonon at Γ without LO–TO splitting": 213}, "minus_measured": {"highest phonon at Γ without LO–TO splitting": -13}}], "meta-GGAs": [{"method": "LAK", "program": "VASP 6.6.1", "structure_from": "LAK", "calculation": "lattice dynamics at Γ", "values": {"highest phonon at Γ without LO–TO splitting": 215}, "minus_measured": {"highest phonon at Γ without LO–TO splitting": -11}}, {"method": "MS2", "program": "VASP 6.6.1", "structure_from": "MS2", "calculation": "lattice dynamics at Γ", "values": {"highest phonon at Γ without LO–TO splitting": 224}, "minus_measured": {"highest phonon at Γ without LO–TO splitting": -2}}, {"method": "OFR2", "program": "VASP 6.6.1", "structure_from": "OFR2", "calculation": "lattice dynamics at Γ", "values": {"highest phonon at Γ without LO–TO splitting": 226}, "minus_measured": {"highest phonon at Γ without LO–TO splitting": 0}}, {"method": "r²SCAN", "program": "our DFT code", "structure_from": "r²SCAN", "calculation": "lattice dynamics at Γ", "values": {"highest phonon at Γ without LO–TO splitting": 223}, "minus_measured": {"highest phonon at Γ without LO–TO splitting": -3}, "vCPU_hours": 0.026, "longest_run": "Our DFT code, r²SCAN DFPT Γ-point phonons with their ground state (2 atoms, 9×9×9 k-mesh): 23 s on 4 vCPUs (Intel Xeon)"}, {"method": "r²SCAN+D3", "program": "our DFT code", "structure_from": "r²SCAN+D3", "calculation": "lattice dynamics at Γ", "values": {"highest phonon at Γ without LO–TO splitting": 228}, "minus_measured": {"highest phonon at Γ without LO–TO splitting": 2}, "vCPU_hours": 0.031, "longest_run": "Our DFT code, r²SCAN+D3 DFPT Γ-point phonons with their ground state (2 atoms, 9×9×9 k-mesh): 28 s on 4 vCPUs (Intel Xeon)"}, {"method": "r²SCAN+D4", "program": "our DFT code", "structure_from": "r²SCAN+D4", "calculation": "lattice dynamics at Γ", "values": {"highest phonon at Γ without LO–TO splitting": 227}, "minus_measured": {"highest phonon at Γ without LO–TO splitting": 1}, "vCPU_hours": 0.028, "longest_run": "Our DFT code, r²SCAN+D4 finite-difference Γ-point phonons with their ground state (2 atoms, 9×9×9 k-mesh): 25 s on 4 vCPUs (Intel Xeon)"}, {"method": "r²SCAN+rVV10", "program": "our DFT code", "structure_from": "r²SCAN+rVV10", "calculation": "lattice dynamics at Γ", "values": {"highest phonon at Γ without LO–TO splitting": 227}, "minus_measured": {"highest phonon at Γ without LO–TO splitting": 1}, "vCPU_hours": 0.084, "longest_run": "Our DFT code, r²SCAN+rVV10 finite-difference Γ-point phonons with their ground state (2 atoms, 9×9×9 k-mesh): 76 s on 4 vCPUs (Intel Xeon)"}, {"method": "r²SCAN+rVV10, harmonic", "program": "our DFT code", "structure_from": "r²SCAN+rVV10", "calculation": "harmonic phonons", "values": {"highest phonon at Γ without LO–TO splitting": 227}, "minus_measured": {"highest phonon at Γ without LO–TO splitting": 1}, "vCPU_hours": 3.8, "longest_run": "Our DFT code, r²SCAN DFPT permittivity and Born charges with their ground state (2 atoms, 9×9×9 k-mesh, 12×12×12 non-uniform k-mesh for the field's response in a reduced basis): 2.2 min on 4 vCPUs (Intel Xeon)"}, {"method": "SCAN", "program": "VASP 6.6.1", "structure_from": "SCAN", "calculation": "lattice dynamics at Γ", "values": {"highest phonon at Γ without LO–TO splitting": 223}, "minus_measured": {"highest phonon at Γ without LO–TO splitting": -3}}], "hybrid functionals": [{"method": "B3LYP", "program": "our DFT code", "structure_from": "B3LYP", "calculation": "lattice dynamics at Γ", "values": {"highest phonon at Γ without LO–TO splitting": 213}, "minus_measured": {"highest phonon at Γ without LO–TO splitting": -13}, "vCPU_hours": 0.99, "longest_run": "Our DFT code, B3LYP DFPT Γ-point phonons with their ground state (2 atoms, 9×9×9 k-mesh): 1.9 min on 32 vCPUs (AMD EPYC)"}, {"method": "HSE06", "program": "our DFT code", "structure_from": "HSE06", "calculation": "lattice dynamics at Γ", "values": {"highest phonon at Γ without LO–TO splitting": 226}, "minus_measured": {"highest phonon at Γ without LO–TO splitting": 0}, "vCPU_hours": 0.68, "longest_run": "Our DFT code, HSE06 DFPT Γ-point phonons with their ground state (2 atoms, 9×9×9 k-mesh): 77 s on 32 vCPUs (AMD EPYC)"}, {"method": "HSE06+D3", "program": "our DFT code", "structure_from": "HSE06+D3", "calculation": "lattice dynamics at Γ", "values": {"highest phonon at Γ without LO–TO splitting": 238}, "minus_measured": {"highest phonon at Γ without LO–TO splitting": 12}, "vCPU_hours": 0.6, "longest_run": "Our DFT code, HSE06+D3 DFPT Γ-point phonons with their ground state (2 atoms, 9×9×9 k-mesh): 68 s on 32 vCPUs (AMD EPYC)"}, {"method": "HSEsol", "program": "our DFT code", "structure_from": "HSEsol", "calculation": "lattice dynamics at Γ", "values": {"highest phonon at Γ without LO–TO splitting": 232}, "minus_measured": {"highest phonon at Γ without LO–TO splitting": 6}, "vCPU_hours": 0.44, "longest_run": "Our DFT code, HSEsol DFPT Γ-point phonons with their ground state (2 atoms, 9×9×9 k-mesh): 49 s on 32 vCPUs (AMD EPYC)"}, {"method": "PBE0", "program": "our DFT code", "structure_from": "PBE0", "calculation": "lattice dynamics at Γ", "values": {"highest phonon at Γ without LO–TO splitting": 228}, "minus_measured": {"highest phonon at Γ without LO–TO splitting": 2}, "vCPU_hours": 0.71, "longest_run": "Our DFT code, PBE0 DFPT Γ-point phonons with their ground state (2 atoms, 9×9×9 k-mesh): 80 s on 32 vCPUs (AMD EPYC)"}, {"method": "r²SCAN0", "program": "our DFT code", "structure_from": "r²SCAN0", "calculation": "lattice dynamics at Γ", "values": {"highest phonon at Γ without LO–TO splitting": 233}, "minus_measured": {"highest phonon at Γ without LO–TO splitting": 7}, "vCPU_hours": 1.7, "longest_run": "Our DFT code, r²SCAN0 DFPT Γ-point phonons with their ground state (2 atoms, 9×9×9 k-mesh): 3.1 min on 32 vCPUs (Intel Xeon)"}, {"method": "r²SCANh", "program": "our DFT code", "structure_from": "r²SCANh", "calculation": "lattice dynamics at Γ", "values": {"highest phonon at Γ without LO–TO splitting": 227}, "minus_measured": {"highest phonon at Γ without LO–TO splitting": 1}, "vCPU_hours": 0.57, "longest_run": "Our DFT code, r²SCANh DFPT Γ-point phonons with their ground state (2 atoms, 9×9×9 k-mesh): 64 s on 32 vCPUs (AMD EPYC)"}]}, "without_a_value": [{"methods": ["lattice dynamics at Γ, on r²SCAN-L in VASP"], "why": "It gave no result. The electrons did not reach self-consistency in VASP."}]}